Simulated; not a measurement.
{"formula": "Si", "space_group": "Fd-3m", "property": "zero-point shift of the gap", "units": {"zero-point shift of the gap": "meV"}, "notes": ["The starting structure is a measured one from the Crystallography Open Database, with 2 atoms in the primitive cell.", "A method without structure_from relaxed the crystal itself. Its time sums all of its runs on this crystal, with any search of magnetic orders. A method with structure_from starts from that ground state, whose runs its time leaves out, and so does one with relaxed_again_from, which then relaxes the crystal by its own method. Runs on elements and free atoms, which many crystals share, are mostly left out too. Machines differ, so like runs' times can differ severalfold. K-points are counted before symmetry."], "measured": [{"quantity": "zero-point shift of the gap", "value": -64, "conditions": "from extrapolating the gap's measured dependence on temperature", "source": "quoted by Poncé et al., arXiv:1504.05992, 2015"}], "calculated": {"with the shift by vibrations": [{"method": "r²SCAN's harmonic phonons, and in part a learned potential's expansion of a structure that it relaxed and DFT didn't", "program": "VASP 6.6.1; our DFT code; the learned potential PET-OMAD; the learned potential PET-MAD", "structure_from": "r²SCAN", "calculation": "the gap with temperature", "values": {"zero-point shift of the gap": -53.0}, "minus_measured": {"zero-point shift of the gap": 11.0}, "vCPU_hours": 1.9, "longest_run": "VASP, r²SCAN Allen–Heine–Cardona gap renormalisation with its ground state and finite-displacement supercells (54 atoms, 1 k-point, 32×32×32 interpolated q-mesh of the 2-atom cell): 6.7 min on 16 vCPUs (AMD EPYC)"}]}}